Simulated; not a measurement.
{"formula": "CuSO4·5H2O", "space_group": "P-1", "property": "cell", "units": {"volume": "Å³ per atom", "a": "Å", "b": "Å", "c": "Å", "α": "degrees", "β": "degrees", "γ": "degrees"}, "notes": ["The measured volume is a single paper's, mostly at room temperature, and other papers' can differ from it by 1 or 2%.", "A calculated cell leaves out zero-point and thermal expansion, unless its method names them.", "The starting structure is a calculated one from the Materials Project, with 42 atoms in the primitive cell.", "The ground states with a U are in r²SCAN+U+rVV10 (U = 3 eV on Cu).", "Each ground state has the lowest of a few collinear magnetic orders, which needn't be the real crystal's.", "The measured cell has been carried to the calculated one's setting, which needn't be its paper's.", "A method without structure_from relaxed the crystal itself. Its time sums all of its runs on this crystal, with any search of magnetic orders. A method with structure_from starts from that ground state, whose runs its time leaves out, and so does one with relaxed_again_from, which then relaxes the crystal by its own method. Runs on elements and free atoms, which many crystals share, are mostly left out too. Machines differ, so like runs' times can differ severalfold. K-points are counted before symmetry."], "measured": [{"quantity": "volume", "value": 8.72, "conditions": "at an unlisted temperature", "source": "Bacon and Titterton, Zeitschrift für Kristallographie, 1975; COD 9008253"}, {"quantity": "a", "value": 5.986, "conditions": "at an unlisted temperature", "source": "Bacon and Titterton, Zeitschrift für Kristallographie, 1975; COD 9008253"}, {"quantity": "b", "value": 6.141, "conditions": "at an unlisted temperature", "source": "Bacon and Titterton, Zeitschrift für Kristallographie, 1975; COD 9008253"}, {"quantity": "c", "value": 10.736, "conditions": "at an unlisted temperature", "source": "Bacon and Titterton, Zeitschrift für Kristallographie, 1975; COD 9008253"}, {"quantity": "α", "value": 77.33, "conditions": "at an unlisted temperature", "source": "Bacon and Titterton, Zeitschrift für Kristallographie, 1975; COD 9008253"}, {"quantity": "β", "value": 82.27, "conditions": "at an unlisted temperature", "source": "Bacon and Titterton, Zeitschrift für Kristallographie, 1975; COD 9008253"}, {"quantity": "γ", "value": 72.57, "conditions": "at an unlisted temperature", "source": "Bacon and Titterton, Zeitschrift für Kristallographie, 1975; COD 9008253"}], "calculated": {"the local density approximation": [{"method": "LDA", "program": "our DFT code", "values": {"volume": 7.91, "a": 5.837, "b": 5.872, "c": 10.429, "α": 77.19, "β": 82.43, "γ": 72.76}, "minus_measured": {"volume": -0.81, "a": -0.149, "b": -0.269, "c": -0.307, "α": -0.14, "β": 0.16, "γ": 0.19}, "volume_above_measured_percent": -9.4, "magnetic_order": "antiferromagnetic", "vCPU_hours": 5.5, "longest_run": "Our DFT code, LDA single point with band energies (84 atoms, 72 k-points, bands at 102 k-points, spin-polarised): 7.4 min on 16 vCPUs (AMD EPYC)"}], "GGAs": [{"method": "AM05", "program": "VASP 6.6.1", "values": {"volume": 9.03, "a": 5.913, "b": 5.991, "c": 11.356, "α": 79.03, "β": 81.8, "γ": 74.83}, "minus_measured": {"volume": 0.31, "a": -0.073, "b": -0.15, "c": 0.62, "α": 1.7, "β": -0.47, "γ": 2.26}, "volume_above_measured_percent": 3.6, "magnetic_order": "ferrimagnetic, undecided"}, {"method": "BLYP", "program": "our DFT code", "values": {"volume": 9.67, "a": 6.051, "b": 6.14, "c": 11.586, "α": 79.44, "β": 81.79, "γ": 74.76}, "minus_measured": {"volume": 0.95, "a": 0.065, "b": -0.001, "c": 0.85, "α": 2.11, "β": -0.48, "γ": 2.19}, "volume_above_measured_percent": 10.9, "magnetic_order": "ferromagnetic, undecided", "vCPU_hours": 4.6, "longest_run": "Our DFT code, BLYP single point with band energies (42 atoms, 108 k-points, bands at 209 k-points, spin-polarised): 3.3 min on 16 vCPUs (AMD EPYC)"}, {"method": "PBE", "program": "VASP 6.6.1", "values": {"volume": 9.23, "a": 5.992, "b": 6.065, "c": 11.342, "α": 78.85, "β": 81.97, "γ": 74.3}, "minus_measured": {"volume": 0.51, "a": 0.006, "b": -0.076, "c": 0.606, "α": 1.52, "β": -0.3, "γ": 1.73}, "volume_above_measured_percent": 5.8, "magnetic_order": "ferromagnetic, undecided"}, {"method": "PBE", "program": "our DFT code", "values": {"volume": 9.23, "a": 5.989, "b": 6.063, "c": 11.347, "α": 78.89, "β": 81.96, "γ": 74.4}, "minus_measured": {"volume": 0.51, "a": 0.003, "b": -0.078, "c": 0.611, "α": 1.56, "β": -0.31, "γ": 1.83}, "volume_above_measured_percent": 5.8, "magnetic_order": "ferromagnetic, undecided", "vCPU_hours": 2.3, "longest_run": "Our DFT code, PBE relaxation (42 atoms, 120 k-points, spin-polarised, 2 steps): 58 s on 16 vCPUs (Intel Xeon)"}, {"method": "PBEsol", "program": "our DFT code", "values": {"volume": 8.57, "a": 5.899, "b": 5.96, "c": 10.944, "α": 77.89, "β": 82.21, "γ": 73.64}, "minus_measured": {"volume": -0.15, "a": -0.087, "b": -0.181, "c": 0.208, "α": 0.56, "β": -0.06, "γ": 1.07}, "volume_above_measured_percent": -1.8, "magnetic_order": "ferromagnetic, undecided", "vCPU_hours": 3.0, "longest_run": "Our DFT code, PBEsol relaxation (84 atoms, 72 k-points, spin-polarised, 2 steps): 2.0 min on 16 vCPUs (Intel Xeon)"}, {"method": "PBEsol", "program": "VASP 6.6.1", "values": {"volume": 8.57, "a": 5.901, "b": 5.96, "c": 10.943, "α": 77.88, "β": 82.2, "γ": 73.61}, "minus_measured": {"volume": -0.15, "a": -0.085, "b": -0.181, "c": 0.207, "α": 0.55, "β": -0.07, "γ": 1.04}, "volume_above_measured_percent": -1.8, "magnetic_order": "ferromagnetic, undecided"}, {"method": "revPBE", "program": "our DFT code", "caution": "Some of these results are doubtful; see the notes after them.", "values": {"volume": 11.44}, "minus_measured": {"volume": 2.72}, "volume_above_measured_percent": 31.1, "magnetic_order": "ferromagnetic, undecided", "vCPU_hours": 3.3, "longest_run": "Our DFT code, revPBE relaxation (42 atoms, 60 k-points, spin-polarised, 18 steps): 68 s on 16 vCPUs (AMD EPYC)", "notes_on_the_results": {"notes": ["Its relaxation moved far from the starting structure, so its bonding may differ from the real crystal's.", "Its layers, chains or molecules are all but unbound in this functional, so its volume probably depends on where the relaxation stopped."]}}, {"method": "RPBE", "program": "our DFT code", "caution": "Some of these results are doubtful; see the notes after them.", "values": {"volume": 11.28}, "minus_measured": {"volume": 2.56}, "volume_above_measured_percent": 29.3, "magnetic_order": "ferromagnetic, undecided", "vCPU_hours": 3.4, "longest_run": "Our DFT code, RPBE relaxation (42 atoms, 96 k-points, spin-polarised, 2 steps): 70 s on 16 vCPUs (Intel Xeon)", "notes_on_the_results": {"notes": ["Its relaxation moved far from the starting structure, so its bonding may differ from the real crystal's.", "Its layers, chains or molecules are all but unbound in this functional, so its volume probably depends on where the relaxation stopped."]}}], "GGAs with dispersion forces": [{"method": "BEEF-vdW", "program": "VASP 6.6.1", "values": {"volume": 9.35, "a": 6.085, "b": 6.141, "c": 11.197, "α": 78.9, "β": 82.09, "γ": 73.84}, "minus_measured": {"volume": 0.63, "a": 0.099, "b": 0.0, "c": 0.461, "α": 1.57, "β": -0.18, "γ": 1.27}, "volume_above_measured_percent": 7.2, "magnetic_order": "ferromagnetic, undecided"}, {"method": "optB86b-vdW", "program": "VASP 6.6.1", "values": {"volume": 8.55, "a": 5.983, "b": 6.015, "c": 10.703, "α": 77.69, "β": 82.37, "γ": 73.13}, "minus_measured": {"volume": -0.17, "a": -0.003, "b": -0.126, "c": -0.033, "α": 0.36, "β": 0.1, "γ": 0.56}, "volume_above_measured_percent": -2.0, "magnetic_order": "ferromagnetic, undecided"}, {"method": "optB88-vdW", "program": "VASP 6.6.1", "values": {"volume": 8.59, "a": 5.999, "b": 6.031, "c": 10.7, "α": 77.64, "β": 82.38, "γ": 73.03}, "minus_measured": {"volume": -0.13, "a": 0.013, "b": -0.11, "c": -0.036, "α": 0.31, "β": 0.11, "γ": 0.46}, "volume_above_measured_percent": -1.6, "magnetic_order": "ferromagnetic, undecided"}, {"method": "PBE+D3", "program": "our DFT code", "values": {"volume": 8.65, "a": 5.964, "b": 6.004, "c": 10.866, "α": 77.79, "β": 82.43, "γ": 73.32}, "minus_measured": {"volume": -0.07, "a": -0.022, "b": -0.137, "c": 0.13, "α": 0.46, "β": 0.16, "γ": 0.75}, "volume_above_measured_percent": -0.9, "magnetic_order": "ferromagnetic, undecided", "vCPU_hours": 1.8, "longest_run": "Our DFT code, PBE+D3 single point with band energies (42 atoms, 120 k-points, bands at 191 k-points, spin-polarised): 46 s on 16 vCPUs (AMD EPYC)"}, {"method": "rev-vdW-DF2", "program": "VASP 6.6.1", "values": {"volume": 8.62, "a": 5.983, "b": 6.023, "c": 10.768, "α": 77.8, "β": 82.35, "γ": 73.21}, "minus_measured": {"volume": -0.1, "a": -0.003, "b": -0.118, "c": 0.032, "α": 0.47, "β": 0.08, "γ": 0.64}, "volume_above_measured_percent": -1.2, "magnetic_order": "ferromagnetic, undecided"}, {"method": "revPBE+D3", "program": "our DFT code", "values": {"volume": 8.68, "a": 5.99, "b": 6.022, "c": 10.822, "α": 77.84, "β": 82.46, "γ": 73.4}, "minus_measured": {"volume": -0.04, "a": 0.004, "b": -0.119, "c": 0.086, "α": 0.51, "β": 0.19, "γ": 0.83}, "volume_above_measured_percent": -0.5, "magnetic_order": "ferromagnetic, undecided", "vCPU_hours": 2.2, "longest_run": "Our DFT code, revPBE+D3 single point with band energies (42 atoms, 120 k-points, bands at 51 k-points, spin-polarised): 82 s on 16 vCPUs (Intel Xeon)"}, {"method": "rVV10", "program": "VASP 6.6.1", "values": {"volume": 8.62, "a": 6.009, "b": 6.045, "c": 10.717, "α": 77.44, "β": 82.39, "γ": 72.82}, "minus_measured": {"volume": -0.1, "a": 0.023, "b": -0.096, "c": -0.019, "α": 0.11, "β": 0.12, "γ": 0.25}, "volume_above_measured_percent": -1.2, "magnetic_order": "ferromagnetic, undecided"}, {"method": "vdW-DF-cx", "program": "VASP 6.6.1", "values": {"volume": 8.6, "a": 5.968, "b": 6.007, "c": 10.797, "α": 77.77, "β": 82.27, "γ": 73.32}, "minus_measured": {"volume": -0.12, "a": -0.018, "b": -0.134, "c": 0.061, "α": 0.44, "β": 0.0, "γ": 0.75}, "volume_above_measured_percent": -1.4, "magnetic_order": "ferromagnetic, undecided"}, {"method": "vdW-DF2", "program": "VASP 6.6.1", "values": {"volume": 9.16, "a": 6.11, "b": 6.155, "c": 10.965, "α": 77.91, "β": 82.34, "γ": 73.08}, "minus_measured": {"volume": 0.44, "a": 0.124, "b": 0.014, "c": 0.229, "α": 0.58, "β": 0.07, "γ": 0.51}, "volume_above_measured_percent": 5.0, "magnetic_order": "ferromagnetic, undecided"}, {"method": "vdW-DF3-opt2", "program": "VASP 6.6.1", "values": {"volume": 8.51, "a": 5.97, "b": 6.007, "c": 10.69, "α": 77.7, "β": 82.37, "γ": 73.11}, "minus_measured": {"volume": -0.21, "a": -0.016, "b": -0.134, "c": -0.046, "α": 0.37, "β": 0.1, "γ": 0.54}, "volume_above_measured_percent": -2.5, "magnetic_order": "ferromagnetic, undecided"}], "meta-GGAs": [{"method": "LAK", "program": "VASP 6.6.1", "values": {"volume": 8.49, "a": 5.996, "b": 6.069, "c": 10.561, "α": 77.25, "β": 82.44, "γ": 72.44}, "minus_measured": {"volume": -0.23, "a": 0.01, "b": -0.072, "c": -0.175, "α": -0.08, "β": 0.17, "γ": -0.13}, "volume_above_measured_percent": -2.7, "magnetic_order": "ferromagnetic, undecided"}, {"method": "MS2", "program": "VASP 6.6.1", "values": {"volume": 8.73, "a": 5.978, "b": 6.063, "c": 10.86, "α": 77.59, "β": 82.12, "γ": 73.01}, "minus_measured": {"volume": 0.01, "a": -0.008, "b": -0.078, "c": 0.124, "α": 0.26, "β": -0.15, "γ": 0.44}, "volume_above_measured_percent": 0.0, "magnetic_order": "ferromagnetic, undecided"}, {"method": "revTPSS", "program": "VASP 6.6.1", "values": {"volume": 9.02, "a": 5.988, "b": 6.074, "c": 11.134, "α": 78.08, "β": 81.95, "γ": 73.64}, "minus_measured": {"volume": 0.3, "a": 0.002, "b": -0.067, "c": 0.398, "α": 0.75, "β": -0.32, "γ": 1.07}, "volume_above_measured_percent": 3.4, "magnetic_order": "ferromagnetic, undecided"}, {"method": "r²SCAN", "program": "our DFT code", "values": {"volume": 8.5, "a": 5.96, "b": 6.029, "c": 10.685, "α": 77.45, "β": 82.33, "γ": 72.85}, "minus_measured": {"volume": -0.22, "a": -0.026, "b": -0.112, "c": -0.051, "α": 0.12, "β": 0.06, "γ": 0.28}, "volume_above_measured_percent": -2.5, "magnetic_order": "ferromagnetic, undecided", "vCPU_hours": 2.1, "longest_run": "Our DFT code, r²SCAN single point with band energies (42 atoms, 120 k-points, bands at 107 k-points, spin-polarised): 51 s on 16 vCPUs (Intel Xeon)"}, {"method": "r²SCAN", "program": "VASP 6.6.1", "values": {"volume": 8.49, "a": 5.956, "b": 6.024, "c": 10.683, "α": 77.43, "β": 82.29, "γ": 72.85}, "minus_measured": {"volume": -0.23, "a": -0.03, "b": -0.117, "c": -0.053, "α": 0.1, "β": 0.02, "γ": 0.28}, "volume_above_measured_percent": -2.7, "magnetic_order": "ferromagnetic, undecided"}, {"method": "r²SCAN+D3", "program": "our DFT code", "values": {"volume": 8.31, "a": 5.947, "b": 6.004, "c": 10.523, "α": 77.33, "β": 82.45, "γ": 72.73}, "minus_measured": {"volume": -0.41, "a": -0.039, "b": -0.137, "c": -0.213, "α": 0.0, "β": 0.18, "γ": 0.16}, "volume_above_measured_percent": -4.7, "magnetic_order": "ferromagnetic, undecided", "vCPU_hours": 2.2, "longest_run": "Our DFT code, r²SCAN+D3 relaxation (42 atoms, 120 k-points, spin-polarised, 2 steps): 1.8 min on 16 vCPUs (AMD EPYC)"}, {"method": "r²SCAN+D4", "program": "our DFT code", "values": {"volume": 8.34, "a": 5.948, "b": 6.007, "c": 10.549, "α": 77.34, "β": 82.43, "γ": 72.75}, "minus_measured": {"volume": -0.38, "a": -0.038, "b": -0.134, "c": -0.187, "α": 0.01, "β": 0.16, "γ": 0.18}, "volume_above_measured_percent": -4.4, "magnetic_order": "ferromagnetic, undecided", "vCPU_hours": 2.3, "longest_run": "Our DFT code, r²SCAN+D4 single point with band energies (42 atoms, 120 k-points, bands at 74 k-points, spin-polarised): 70 s on 16 vCPUs (Intel Xeon)"}, {"method": "r²SCAN+rVV10", "program": "our DFT code", "values": {"volume": 8.26, "a": 5.948, "b": 6.005, "c": 10.464, "α": 77.26, "β": 82.44, "γ": 72.66}, "minus_measured": {"volume": -0.46, "a": -0.038, "b": -0.136, "c": -0.272, "α": -0.07, "β": 0.17, "γ": 0.09}, "volume_above_measured_percent": -5.3, "magnetic_order": "ferromagnetic, undecided", "vCPU_hours": 2.4, "longest_run": "Our DFT code, r²SCAN+rVV10 relaxation (84 atoms, 60 k-points, spin-polarised, 2 steps): 51 s on 16 vCPUs (Intel Xeon)"}, {"method": "SCAN", "program": "VASP 6.6.1", "values": {"volume": 8.39, "a": 5.94, "b": 6.009, "c": 10.625, "α": 77.27, "β": 82.36, "γ": 72.75}, "minus_measured": {"volume": -0.33, "a": -0.046, "b": -0.132, "c": -0.111, "α": -0.06, "β": 0.09, "γ": 0.18}, "volume_above_measured_percent": -3.8, "magnetic_order": "ferromagnetic, undecided"}], "functionals with a Hubbard U": [{"method": "r²SCAN+U+rVV10", "program": "our DFT code", "values": {"volume": 8.26, "a": 5.956, "b": 6.019, "c": 10.435, "α": 77.1, "β": 82.51, "γ": 72.4}, "minus_measured": {"volume": -0.46, "a": -0.03, "b": -0.122, "c": -0.301, "α": -0.23, "β": 0.24, "γ": -0.17}, "volume_above_measured_percent": -5.4, "magnetic_order": "ferromagnetic, undecided", "vCPU_hours": 3.3, "longest_run": "Our DFT code, r²SCAN+U+rVV10 relaxation (84 atoms, 60 k-points, spin-polarised, 2 steps): 59 s on 16 vCPUs (AMD EPYC)"}], "hybrid functionals": [{"method": "B3LYP", "program": "our DFT code", "values": {"volume": 9.15, "a": 6.006, "b": 6.103, "c": 11.216, "α": 78.06, "β": 82.17, "γ": 73.4}, "minus_measured": {"volume": 0.43, "a": 0.02, "b": -0.038, "c": 0.48, "α": 0.73, "β": -0.1, "γ": 0.83}, "volume_above_measured_percent": 4.9, "magnetic_order": "ferromagnetic, undecided", "vCPU_hours": 6.1, "longest_run": "Our DFT code, B3LYP single point (42 atoms, 18 k-points, spin-polarised): 5.2 min on 16 vCPUs (AMD EPYC)"}, {"method": "HSE06", "program": "our DFT code", "values": {"volume": 8.86, "a": 5.961, "b": 6.052, "c": 11.062, "α": 77.77, "β": 82.21, "γ": 73.18}, "minus_measured": {"volume": 0.14, "a": -0.025, "b": -0.089, "c": 0.326, "α": 0.44, "β": -0.06, "γ": 0.61}, "volume_above_measured_percent": 1.6, "magnetic_order": "ferromagnetic, undecided", "vCPU_hours": 8.5, "longest_run": "Our DFT code, HSE06 single point (42 atoms, 18 k-points, spin-polarised): 8.7 min on 16 vCPUs (Intel Xeon)"}, {"method": "HSE06+D3", "program": "our DFT code", "values": {"volume": 8.45, "a": 5.935, "b": 6.005, "c": 10.71, "α": 77.37, "β": 82.54, "γ": 72.74}, "minus_measured": {"volume": -0.27, "a": -0.051, "b": -0.136, "c": -0.026, "α": 0.04, "β": 0.27, "γ": 0.17}, "volume_above_measured_percent": -3.2, "magnetic_order": "ferromagnetic, undecided", "vCPU_hours": 6.8, "longest_run": "Our DFT code, HSE06+D3 single point (42 atoms, 18 k-points, spin-polarised): 6.6 min on 16 vCPUs (Intel Xeon)"}, {"method": "HSEsol", "program": "our DFT code", "values": {"volume": 8.42, "a": 5.894, "b": 5.976, "c": 10.791, "α": 77.37, "β": 82.36, "γ": 72.88}, "minus_measured": {"volume": -0.3, "a": -0.092, "b": -0.165, "c": 0.055, "α": 0.04, "β": 0.09, "γ": 0.31}, "volume_above_measured_percent": -3.5, "magnetic_order": "ferromagnetic, undecided", "vCPU_hours": 28, "longest_run": "Our DFT code, HSEsol relaxation (42 atoms, 18 k-points, spin-polarised, 11 steps): 41 min on 16 vCPUs (AMD EPYC)"}, {"method": "PBE0", "program": "our DFT code", "values": {"volume": 8.85, "a": 5.958, "b": 6.053, "c": 11.049, "α": 77.72, "β": 82.23, "γ": 73.15}, "minus_measured": {"volume": 0.13, "a": -0.028, "b": -0.088, "c": 0.313, "α": 0.39, "β": -0.04, "γ": 0.58}, "volume_above_measured_percent": 1.4, "magnetic_order": "ferromagnetic, undecided", "vCPU_hours": 5.5, "longest_run": "Our DFT code, PBE0 single point (42 atoms, 18 k-points, spin-polarised): 5.2 min on 16 vCPUs (AMD EPYC)"}, {"method": "r²SCAN0", "program": "our DFT code", "values": {"volume": 8.43, "a": 5.942, "b": 6.042, "c": 10.635, "α": 77.19, "β": 82.38, "γ": 72.44}, "minus_measured": {"volume": -0.29, "a": -0.044, "b": -0.099, "c": -0.101, "α": -0.14, "β": 0.11, "γ": -0.13}, "volume_above_measured_percent": -3.4, "magnetic_order": "ferromagnetic, undecided", "vCPU_hours": 7.9, "longest_run": "Our DFT code, r²SCAN0 single point (42 atoms, 18 k-points, spin-polarised): 9.1 min on 16 vCPUs (Intel Xeon)"}, {"method": "r²SCANh", "program": "our DFT code", "values": {"volume": 8.47, "a": 5.952, "b": 6.035, "c": 10.666, "α": 77.32, "β": 82.38, "γ": 72.68}, "minus_measured": {"volume": -0.25, "a": -0.034, "b": -0.106, "c": -0.07, "α": -0.01, "β": 0.11, "γ": 0.11}, "volume_above_measured_percent": -2.9, "magnetic_order": "ferromagnetic, undecided", "vCPU_hours": 5.2, "longest_run": "Our DFT code, r²SCANh relaxation (42 atoms, 18 k-points, spin-polarised, 6 steps): 3.6 min on 16 vCPUs (AMD EPYC)"}]}, "without_a_value": [{"methods": ["r²SCAN in ABINIT"], "why": "It gave no result. It was stopped before it finished."}, {"methods": ["r²SCAN-L in VASP"], "why": "Our set-up doesn't run it."}, {"methods": ["OFR2 in VASP"], "why": "Our set-up doesn't run it."}]}